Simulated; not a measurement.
{"formula": "SnO2", "space_group": "P4_2/mnm", "property": "thermal conductivity of the lattice", "units": {"thermal conductivity of the lattice along c": "W/(m K)", "thermal conductivity of the lattice": "W/(m K)"}, "notes": ["Defects scatter too, so a real sample's value tends to lie below a perfect crystal's.", "The starting structure is a measured one from the Crystallography Open Database, with 6 atoms in the primitive cell.", "A method without structure_from relaxed the crystal itself. Its time sums all of its runs on this crystal, with any search of magnetic orders. A method with structure_from starts from that ground state, whose runs its time leaves out, and so does one with relaxed_again_from, which then relaxes the crystal by its own method. Runs on elements and free atoms, which many crystals share, are mostly left out too. Machines differ, so like runs' times can differ severalfold. K-points are counted before symmetry."], "measured": [{"quantity": "thermal conductivity of the lattice along c", "value": 98, "conditions": "along c, at 300 K, on a single crystal, the higher of two values, the other being 55", "source": "quoted by Toher et al., arXiv:1407.7789, 2014"}], "calculated": {"other methods": [{"method": "Slack's formula on r²SCAN's elastic constants, at 300 K", "program": "dft", "structure_from": "r²SCAN", "calculation": "Christoffel's equation for sound", "qualified_as": {"thermal conductivity of the lattice": "a mean over directions"}, "notes": ["This is Slack's formula, with a Grüneisen parameter that is only guessed from Poisson's ratio. No scattering of phonons was calculated, and it is often over twofold off."], "values": {"thermal conductivity of the lattice": 18.1}, "vCPU_hours": 0.08, "longest_run": "r²SCAN relaxation in a fixed cell for the elastic constants (6 atoms, 250 k-points, 3 steps): 28 s on 4 vCPUs (Intel Xeon)"}]}}